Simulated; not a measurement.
{"formula": "Bi2O3", "space_group": "P2_1/c", "property": "cell", "units": {"volume": "Å³ per atom", "a": "Å", "b": "Å", "c": "Å", "β": "degrees"}, "notes": ["The measured volume is a single paper's, mostly at room temperature, and other papers' can differ from it by 1 or 2%.", "A calculated cell leaves out zero-point and thermal expansion, unless its method names them.", "The starting structure is a measured one from the Crystallography Open Database, with 20 atoms in the primitive cell.", "The measured cell has been carried to the calculated one's setting, which needn't be its paper's.", "A method without structure_from relaxed the crystal itself. Its time sums all of its runs on this crystal, with any search of magnetic orders. A method with structure_from starts from that ground state, whose runs its time leaves out, and so does one with relaxed_again_from, which then relaxes the crystal by its own method. Runs on elements and free atoms, which many crystals share, are mostly left out too. Machines differ, so like runs' times can differ severalfold. K-points are counted before symmetry."], "measured": [{"quantity": "volume", "value": 16.46, "conditions": "at an unlisted temperature", "source": "Ivanov et al., Powder Diffraction 16, 227, 2001; COD 1526458"}, {"quantity": "a", "value": 5.844, "conditions": "at an unlisted temperature", "source": "Ivanov et al., Powder Diffraction 16, 227, 2001; COD 1526458"}, {"quantity": "b", "value": 8.157, "conditions": "at an unlisted temperature", "source": "Ivanov et al., Powder Diffraction 16, 227, 2001; COD 1526458"}, {"quantity": "c", "value": 7.503, "conditions": "at an unlisted temperature", "source": "Ivanov et al., Powder Diffraction 16, 227, 2001; COD 1526458"}, {"quantity": "β", "value": 112.97, "conditions": "at an unlisted temperature", "source": "Ivanov et al., Powder Diffraction 16, 227, 2001; COD 1526458"}], "calculated": {"learned potentials": [{"method": "MACE-MPA-0 (a learned potential that was trained on PBE), at its own relaxed structure and not DFT's", "program": "UPET 0.3.1; MACE 0.3.16; ASE 3.30", "calculation": "a look by learned potentials", "values": {"volume": 17.24}, "minus_measured": {"volume": 0.78}, "vCPU_hours": 0.5, "longest_run": "The learned potentials MACE-MPA-0, PET-MAD, PET-OMat and PET-OMATPES, relaxation in each (63 atoms): 82 s on 4 vCPUs (Intel Xeon)", "time_is_shared_with": ["PET-MAD", "PET-OMATPES", "PET-OMat"]}, {"method": "PET-MAD (a learned potential that was trained on r²SCAN), at its own relaxed structure and not DFT's", "program": "UPET 0.3.1; MACE 0.3.16; ASE 3.30", "calculation": "a look by learned potentials", "values": {"volume": 16.67}, "minus_measured": {"volume": 0.21}, "vCPU_hours": 0.5, "longest_run": "The learned potentials MACE-MPA-0, PET-MAD, PET-OMat and PET-OMATPES, relaxation in each (63 atoms): 82 s on 4 vCPUs (Intel Xeon)", "time_is_shared_with": ["PET-OMATPES", "PET-OMat", "MACE-MPA-0"]}, {"method": "PET-OMat (a learned potential that was trained on PBE), at its own relaxed structure and not DFT's", "program": "UPET 0.3.1; MACE 0.3.16; ASE 3.30", "calculation": "a look by learned potentials", "values": {"volume": 17.12}, "minus_measured": {"volume": 0.66}, "vCPU_hours": 0.5, "longest_run": "The learned potentials MACE-MPA-0, PET-MAD, PET-OMat and PET-OMATPES, relaxation in each (63 atoms): 82 s on 4 vCPUs (Intel Xeon)", "time_is_shared_with": ["PET-MAD", "PET-OMATPES", "MACE-MPA-0"]}, {"method": "PET-OMATPES (a learned potential that was trained on r²SCAN), at its own relaxed structure and not DFT's", "program": "UPET 0.3.1; MACE 0.3.16; ASE 3.30", "calculation": "a look by learned potentials", "values": {"volume": 16.42}, "minus_measured": {"volume": -0.04}, "vCPU_hours": 0.5, "longest_run": "The learned potentials MACE-MPA-0, PET-MAD, PET-OMat and PET-OMATPES, relaxation in each (63 atoms): 82 s on 4 vCPUs (Intel Xeon)", "time_is_shared_with": ["PET-MAD", "PET-OMat", "MACE-MPA-0"]}], "the local density approximation": [{"method": "LDA", "program": "our DFT code", "values": {"volume": 15.68, "a": 5.81, "b": 7.962, "c": 7.329, "β": 112.3}, "minus_measured": {"volume": -0.78, "a": -0.034, "b": -0.195, "c": -0.174, "β": -0.67}, "volume_above_measured_percent": -4.7, "vCPU_hours": 0.18, "longest_run": "Our DFT code, LDA single point (20 atoms, 36 k-points, spin-polarised): 48 s on 4 vCPUs (Intel Xeon)"}], "GGAs": [{"method": "AM05", "program": "VASP 6.6.1", "values": {"volume": 16.59, "a": 5.858, "b": 8.211, "c": 7.468, "β": 112.52}, "minus_measured": {"volume": 0.13, "a": 0.014, "b": 0.054, "c": -0.035, "β": -0.45}, "volume_above_measured_percent": 0.8}, {"method": "BLYP", "program": "our DFT code", "values": {"volume": 18.66, "a": 6.032, "b": 8.724, "c": 7.713, "β": 113.11}, "minus_measured": {"volume": 2.2, "a": 0.188, "b": 0.567, "c": 0.21, "β": 0.14}, "volume_above_measured_percent": 13.4, "vCPU_hours": 0.27, "longest_run": "Our DFT code, BLYP relaxation (20 atoms, 36 k-points, 11 steps): 25 s on 16 vCPUs (AMD EPYC)"}, {"method": "PBE", "program": "VASP 6.6.1", "values": {"volume": 17.34, "a": 5.936, "b": 8.36, "c": 7.572, "β": 112.65}, "minus_measured": {"volume": 0.88, "a": 0.092, "b": 0.203, "c": 0.069, "β": -0.32}, "volume_above_measured_percent": 5.3}, {"method": "PBE", "program": "our DFT code", "values": {"volume": 17.33, "a": 5.932, "b": 8.364, "c": 7.574, "β": 112.69}, "minus_measured": {"volume": 0.87, "a": 0.088, "b": 0.207, "c": 0.071, "β": -0.28}, "volume_above_measured_percent": 5.3, "vCPU_hours": 0.38, "longest_run": "Our DFT code, PBE relaxation (20 atoms, 36 k-points, 8 steps): 29 s on 16 vCPUs (Intel Xeon)"}, {"method": "PBEsol", "program": "our DFT code", "values": {"volume": 16.27, "a": 5.853, "b": 8.098, "c": 7.424, "β": 112.39}, "minus_measured": {"volume": -0.19, "a": 0.009, "b": -0.059, "c": -0.079, "β": -0.58}, "volume_above_measured_percent": -1.2, "vCPU_hours": 0.18, "longest_run": "Our DFT code, PBEsol single point (20 atoms, 36 k-points, spin-polarised): 48 s on 4 vCPUs (Intel Xeon)"}, {"method": "PBEsol", "program": "VASP 6.6.1", "values": {"volume": 16.28, "a": 5.856, "b": 8.097, "c": 7.424, "β": 112.37}, "minus_measured": {"volume": -0.18, "a": 0.012, "b": -0.06, "c": -0.079, "β": -0.6}, "volume_above_measured_percent": -1.1}, {"method": "revPBE", "program": "our DFT code", "values": {"volume": 18.3, "a": 5.967, "b": 8.675, "c": 7.68, "β": 112.99}, "minus_measured": {"volume": 1.84, "a": 0.123, "b": 0.518, "c": 0.177, "β": 0.02}, "volume_above_measured_percent": 11.1, "vCPU_hours": 0.3, "longest_run": "Our DFT code, revPBE single point (20 atoms, 36 k-points, spin-polarised): 53 s on 4 vCPUs (Intel Xeon)"}, {"method": "RPBE", "program": "our DFT code", "values": {"volume": 18.85, "a": 5.979, "b": 8.878, "c": 7.727, "β": 113.15}, "minus_measured": {"volume": 2.39, "a": 0.135, "b": 0.721, "c": 0.224, "β": 0.18}, "volume_above_measured_percent": 14.5, "vCPU_hours": 0.28, "longest_run": "Our DFT code, RPBE relaxation (20 atoms, 24 k-points, 7 steps): 36 s on 4 vCPUs (AMD EPYC)"}], "GGAs with dispersion forces": [{"method": "BEEF-vdW", "program": "VASP 6.6.1", "values": {"volume": 17.67, "a": 5.981, "b": 8.4, "c": 7.628, "β": 112.79}, "minus_measured": {"volume": 1.21, "a": 0.137, "b": 0.243, "c": 0.125, "β": -0.18}, "volume_above_measured_percent": 7.3}, {"method": "optB86b-vdW", "program": "VASP 6.6.1", "values": {"volume": 16.51, "a": 5.899, "b": 8.109, "c": 7.464, "β": 112.38}, "minus_measured": {"volume": 0.05, "a": 0.055, "b": -0.048, "c": -0.039, "β": -0.59}, "volume_above_measured_percent": 0.3}, {"method": "optB88-vdW", "program": "VASP 6.6.1", "values": {"volume": 16.76, "a": 5.928, "b": 8.158, "c": 7.497, "β": 112.41}, "minus_measured": {"volume": 0.3, "a": 0.084, "b": 0.001, "c": -0.006, "β": -0.56}, "volume_above_measured_percent": 1.8}, {"method": "PBE+D3", "program": "our DFT code", "values": {"volume": 16.5, "a": 5.888, "b": 8.119, "c": 7.466, "β": 112.36}, "minus_measured": {"volume": 0.04, "a": 0.044, "b": -0.038, "c": -0.037, "β": -0.61}, "volume_above_measured_percent": 0.2, "vCPU_hours": 0.28, "longest_run": "Our DFT code, PBE+D3 relaxation (20 atoms, 36 k-points, 9 steps): 38 s on 16 vCPUs (Intel Xeon)"}, {"method": "rev-vdW-DF2", "program": "VASP 6.6.1", "values": {"volume": 16.63, "a": 5.91, "b": 8.138, "c": 7.479, "β": 112.42}, "minus_measured": {"volume": 0.17, "a": 0.066, "b": -0.019, "c": -0.024, "β": -0.55}, "volume_above_measured_percent": 1.0}, {"method": "revPBE+D3", "program": "our DFT code", "values": {"volume": 16.38, "a": 5.878, "b": 8.074, "c": 7.46, "β": 112.3}, "minus_measured": {"volume": -0.08, "a": 0.034, "b": -0.083, "c": -0.043, "β": -0.67}, "volume_above_measured_percent": -0.5, "vCPU_hours": 0.16, "longest_run": "Our DFT code, revPBE+D3 single point (20 atoms, 36 k-points, spin-polarised): 19 s on 4 vCPUs (AMD EPYC)"}, {"method": "rVV10", "program": "VASP 6.6.1", "values": {"volume": 17.05, "a": 5.978, "b": 8.191, "c": 7.528, "β": 112.31}, "minus_measured": {"volume": 0.59, "a": 0.134, "b": 0.034, "c": 0.025, "β": -0.66}, "volume_above_measured_percent": 3.6}, {"method": "vdW-DF-cx", "program": "VASP 6.6.1", "values": {"volume": 16.26, "a": 5.873, "b": 8.06, "c": 7.428, "β": 112.33}, "minus_measured": {"volume": -0.2, "a": 0.029, "b": -0.097, "c": -0.075, "β": -0.64}, "volume_above_measured_percent": -1.2}, {"method": "vdW-DF2", "program": "VASP 6.6.1", "values": {"volume": 18.32, "a": 6.096, "b": 8.464, "c": 7.702, "β": 112.76}, "minus_measured": {"volume": 1.86, "a": 0.252, "b": 0.307, "c": 0.199, "β": -0.21}, "volume_above_measured_percent": 11.3}, {"method": "vdW-DF3-opt2", "program": "VASP 6.6.1", "values": {"volume": 16.52, "a": 5.902, "b": 8.112, "c": 7.461, "β": 112.39}, "minus_measured": {"volume": 0.06, "a": 0.058, "b": -0.045, "c": -0.042, "β": -0.58}, "volume_above_measured_percent": 0.3}], "meta-GGAs": [{"method": "LAK", "program": "VASP 6.6.1", "values": {"volume": 17.74, "a": 5.956, "b": 8.463, "c": 7.665, "β": 113.33}, "minus_measured": {"volume": 1.28, "a": 0.112, "b": 0.306, "c": 0.162, "β": 0.36}, "volume_above_measured_percent": 7.7}, {"method": "MS2", "program": "VASP 6.6.1", "values": {"volume": 16.34, "a": 5.842, "b": 8.13, "c": 7.455, "β": 112.62}, "minus_measured": {"volume": -0.12, "a": -0.002, "b": -0.027, "c": -0.048, "β": -0.35}, "volume_above_measured_percent": -0.7}, {"method": "revTPSS", "program": "VASP 6.6.1", "values": {"volume": 16.45, "a": 5.894, "b": 8.101, "c": 7.453, "β": 112.41}, "minus_measured": {"volume": -0.01, "a": 0.05, "b": -0.056, "c": -0.05, "β": -0.56}, "volume_above_measured_percent": -0.1}, {"method": "r²SCAN", "program": "our DFT code", "values": {"volume": 16.7, "a": 5.87, "b": 8.222, "c": 7.514, "β": 112.94}, "minus_measured": {"volume": 0.24, "a": 0.026, "b": 0.065, "c": 0.011, "β": -0.03}, "volume_above_measured_percent": 1.4, "vCPU_hours": 0.43, "longest_run": "Our DFT code, r²SCAN single point (20 atoms, 36 k-points, spin-polarised): 64 s on 4 vCPUs (Intel Xeon)"}, {"method": "r²SCAN", "program": "VASP 6.6.1", "values": {"volume": 16.7, "a": 5.877, "b": 8.211, "c": 7.512, "β": 112.89}, "minus_measured": {"volume": 0.24, "a": 0.033, "b": 0.054, "c": 0.009, "β": -0.08}, "volume_above_measured_percent": 1.4}, {"method": "r²SCAN", "program": "ABINIT 10.8.3", "values": {"volume": 16.71, "a": 5.874, "b": 8.218, "c": 7.512, "β": 112.86}, "minus_measured": {"volume": 0.25, "a": 0.03, "b": 0.061, "c": 0.009, "β": -0.11}, "volume_above_measured_percent": 1.5}, {"method": "r²SCAN+D3", "program": "our DFT code", "values": {"volume": 16.33, "a": 5.858, "b": 8.103, "c": 7.463, "β": 112.8}, "minus_measured": {"volume": -0.13, "a": 0.014, "b": -0.054, "c": -0.04, "β": -0.17}, "volume_above_measured_percent": -0.8, "vCPU_hours": 0.35, "longest_run": "Our DFT code, r²SCAN+D3 single point (20 atoms, 36 k-points, spin-polarised): 85 s on 4 vCPUs (Intel Xeon)"}, {"method": "r²SCAN+D4", "program": "our DFT code", "values": {"volume": 16.4, "a": 5.861, "b": 8.125, "c": 7.471, "β": 112.83}, "minus_measured": {"volume": -0.06, "a": 0.017, "b": -0.032, "c": -0.032, "β": -0.14}, "volume_above_measured_percent": -0.4, "vCPU_hours": 0.34, "longest_run": "Our DFT code, r²SCAN+D4 single point (20 atoms, 36 k-points, spin-polarised): 91 s on 4 vCPUs (Intel Xeon)"}, {"method": "r²SCAN+rVV10", "program": "our DFT code", "values": {"volume": 16.26, "a": 5.86, "b": 8.077, "c": 7.452, "β": 112.79}, "minus_measured": {"volume": -0.2, "a": 0.016, "b": -0.08, "c": -0.051, "β": -0.18}, "volume_above_measured_percent": -1.3, "vCPU_hours": 0.55, "longest_run": "Our DFT code, r²SCAN+rVV10 relaxation (20 atoms, 36 k-points, 8 steps): 56 s on 16 vCPUs (Intel Xeon)"}, {"method": "SCAN", "program": "VASP 6.6.1", "values": {"volume": 16.47, "a": 5.854, "b": 8.155, "c": 7.485, "β": 112.8}, "minus_measured": {"volume": 0.01, "a": 0.01, "b": -0.002, "c": -0.018, "β": -0.17}, "volume_above_measured_percent": 0.0}], "hybrid functionals": [{"method": "B3LYP", "program": "our DFT code", "values": {"volume": 18.13, "a": 5.922, "b": 8.693, "c": 7.672, "β": 113.38}, "minus_measured": {"volume": 1.67, "a": 0.078, "b": 0.536, "c": 0.169, "β": 0.41}, "volume_above_measured_percent": 10.1, "vCPU_hours": 4.4, "longest_run": "Our DFT code, B3LYP relaxation (20 atoms, 20 k-points, 11 steps): 13 min on 16 vCPUs (Intel Xeon)"}, {"method": "HSE06", "program": "our DFT code", "values": {"volume": 17.06, "a": 5.831, "b": 8.426, "c": 7.549, "β": 113.1}, "minus_measured": {"volume": 0.6, "a": -0.013, "b": 0.269, "c": 0.046, "β": 0.13}, "volume_above_measured_percent": 3.6, "vCPU_hours": 3.2, "longest_run": "Our DFT code, HSE06 relaxation (20 atoms, 20 k-points, 9 steps): 7.7 min on 16 vCPUs (AMD EPYC)"}, {"method": "HSE06", "program": "VASP 6.6.1", "values": {"volume": 17.06, "a": 5.84, "b": 8.412, "c": 7.555, "β": 113.17}, "minus_measured": {"volume": 0.6, "a": -0.004, "b": 0.255, "c": 0.052, "β": 0.2}, "volume_above_measured_percent": 3.6}, {"method": "HSE06+D3", "program": "our DFT code", "values": {"volume": 15.91, "a": 5.799, "b": 8.032, "c": 7.406, "β": 112.74}, "minus_measured": {"volume": -0.55, "a": -0.045, "b": -0.125, "c": -0.097, "β": -0.23}, "volume_above_measured_percent": -3.4, "vCPU_hours": 3.2, "longest_run": "Our DFT code, HSE06+D3 relaxation (20 atoms, 20 k-points, 8 steps): 8.0 min on 16 vCPUs (AMD EPYC)"}, {"method": "HSEsol", "program": "our DFT code", "values": {"volume": 16.17, "a": 5.796, "b": 8.15, "c": 7.434, "β": 112.9}, "minus_measured": {"volume": -0.29, "a": -0.048, "b": -0.007, "c": -0.069, "β": -0.07}, "volume_above_measured_percent": -1.8, "vCPU_hours": 2.6, "longest_run": "Our DFT code, HSEsol relaxation (20 atoms, 20 k-points, 8 steps): 6.0 min on 16 vCPUs (AMD EPYC)"}, {"method": "PBE0", "program": "our DFT code", "values": {"volume": 17.02, "a": 5.83, "b": 8.409, "c": 7.548, "β": 113.11}, "minus_measured": {"volume": 0.56, "a": -0.014, "b": 0.252, "c": 0.045, "β": 0.14}, "volume_above_measured_percent": 3.3, "vCPU_hours": 3.3, "longest_run": "Our DFT code, PBE0 relaxation (20 atoms, 20 k-points, 9 steps): 8.7 min on 16 vCPUs (AMD EPYC)"}, {"method": "r²SCAN0", "program": "our DFT code", "values": {"volume": 16.69, "a": 5.805, "b": 8.327, "c": 7.515, "β": 113.24}, "minus_measured": {"volume": 0.23, "a": -0.039, "b": 0.17, "c": 0.012, "β": 0.27}, "volume_above_measured_percent": 1.4, "vCPU_hours": 5.6, "longest_run": "Our DFT code, r²SCAN0 relaxation (20 atoms, 20 k-points, 9 steps): 17 min on 16 vCPUs (Intel Xeon)"}, {"method": "r²SCANh", "program": "our DFT code", "values": {"volume": 16.67, "a": 5.843, "b": 8.248, "c": 7.518, "β": 113.07}, "minus_measured": {"volume": 0.21, "a": -0.001, "b": 0.091, "c": 0.015, "β": 0.1}, "volume_above_measured_percent": 1.2, "vCPU_hours": 3.2, "longest_run": "Our DFT code, r²SCANh relaxation (20 atoms, 20 k-points, 7 steps): 5.3 min on 16 vCPUs (AMD EPYC)"}]}, "without_a_value": [{"methods": ["r²SCAN-L in VASP"], "why": "Our set-up doesn't run it."}, {"methods": ["OFR2 in VASP"], "why": "Our set-up doesn't run it."}]}